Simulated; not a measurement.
{"formula": "CeCoIn5", "space_group": "P4/mmm", "property": "Sommerfeld coefficient", "units": {"Sommerfeld coefficient": "mJ/(mol K²)"}, "notes": ["A measured coefficient includes the enhancement of the electrons' mass by phonons and by spin fluctuations.", "The measured volume is a single paper's, mostly at room temperature, and other papers' can differ from it by 1 or 2%.", "A value from a ground state's bands leaves out spin–orbit coupling.", "The starting structure is a measured one from the Crystallography Open Database, with 7 atoms in the primitive cell.", "Each ground state has the lowest of a few collinear magnetic orders, which needn't be the real crystal's.", "A method without structure_from relaxed the crystal itself. Its time sums all of its runs on this crystal, with any search of magnetic orders. A method with structure_from starts from that ground state, whose runs its time leaves out, and so does one with relaxed_again_from, which then relaxes the crystal by its own method. Runs on elements and free atoms, which many crystals share, are mostly left out too. Machines differ, so like runs' times can differ severalfold. K-points are counted before symmetry."], "measured": [{"quantity": "Sommerfeld coefficient", "value": 300, "conditions": "roughly, rising to about 1,000 when cooled further in a field, at 2.3 K", "source": "quoted by Chen et al., arXiv:cond-mat/0211320, 2002"}], "calculated": {"the local density approximation": [{"method": "LDA's bands alone, averaged over about 0.1 eV", "program": "our DFT code", "qualified_as": {"Sommerfeld coefficient": "in its own ferromagnetic order"}, "values": {"Sommerfeld coefficient": 17.3}, "minus_measured": {"Sommerfeld coefficient": -282.7}, "volume_above_measured_percent": -6.6, "magnetic_order": "ferromagnetic, undecided", "vCPU_hours": 4.0, "longest_run": "Our DFT code, LDA single point (14 atoms, 108 k-points, spin-polarised, light settings): 3.2 min on 4 vCPUs (Intel Xeon)"}], "GGAs": [{"method": "AM05's bands alone, averaged over about 0.1 eV", "program": "VASP 6.6.1", "values": {"Sommerfeld coefficient": 19.4}, "minus_measured": {"Sommerfeld coefficient": -280.6}, "volume_above_measured_percent": -3.8, "magnetic_order": "none"}, {"method": "BLYP's bands alone, averaged over about 0.1 eV", "program": "our DFT code", "qualified_as": {"Sommerfeld coefficient": "in its own antiferromagnetic order"}, "values": {"Sommerfeld coefficient": 20.8}, "minus_measured": {"Sommerfeld coefficient": -279.2}, "volume_above_measured_percent": 10.2, "magnetic_order": "antiferromagnetic", "vCPU_hours": 2.4, "longest_run": "Our DFT code, BLYP single point (14 atoms, 128 k-points, spin-polarised, light settings): 2.2 min on 4 vCPUs (AMD EPYC)"}, {"method": "PBE's bands alone, averaged over about 0.1 eV", "program": "our DFT code", "qualified_as": {"Sommerfeld coefficient": "in its own ferromagnetic order"}, "values": {"Sommerfeld coefficient": 16.1}, "minus_measured": {"Sommerfeld coefficient": -283.9}, "volume_above_measured_percent": 2.1, "magnetic_order": "ferromagnetic", "vCPU_hours": 1.9, "longest_run": "Our DFT code, PBE single point (7 atoms, 576 k-points, spin-polarised): 1.9 min on 16 vCPUs (Intel Xeon)"}, {"method": "PBEsol's bands alone, averaged over about 0.1 eV", "program": "our DFT code", "qualified_as": {"Sommerfeld coefficient": "in its own ferromagnetic order"}, "values": {"Sommerfeld coefficient": 16.3}, "minus_measured": {"Sommerfeld coefficient": -283.7}, "volume_above_measured_percent": -3.4, "magnetic_order": "ferromagnetic", "vCPU_hours": 2.0, "longest_run": "Our DFT code, PBEsol single point (14 atoms, 96 k-points, spin-polarised, light settings): 5.6 min on 4 vCPUs (Intel Xeon)"}, {"method": "revPBE's bands alone, averaged over about 0.1 eV", "program": "our DFT code", "qualified_as": {"Sommerfeld coefficient": "in its own ferromagnetic order"}, "values": {"Sommerfeld coefficient": 16.8}, "minus_measured": {"Sommerfeld coefficient": -283.2}, "volume_above_measured_percent": 4.7, "magnetic_order": "ferromagnetic, undecided", "vCPU_hours": 1.1, "longest_run": "Our DFT code, revPBE relaxation (7 atoms, 256 k-points, spin-polarised, 6 steps): 1.8 min on 4 vCPUs (AMD EPYC)"}, {"method": "RPBE's bands alone, averaged over about 0.1 eV", "program": "our DFT code", "qualified_as": {"Sommerfeld coefficient": "in its own ferromagnetic order"}, "values": {"Sommerfeld coefficient": 16.8}, "minus_measured": {"Sommerfeld coefficient": -283.2}, "volume_above_measured_percent": 5.7, "magnetic_order": "ferromagnetic, undecided", "vCPU_hours": 1.9, "longest_run": "Our DFT code, RPBE single point (28 atoms, 54 k-points, spin-polarised, light settings): 1.8 min on 16 vCPUs (AMD EPYC)"}], "GGAs with dispersion forces": [{"method": "optB86b-vdW's bands alone, averaged over about 0.1 eV", "program": "VASP 6.6.1", "qualified_as": {"Sommerfeld coefficient": "in its own ferromagnetic order"}, "values": {"Sommerfeld coefficient": 15.9}, "minus_measured": {"Sommerfeld coefficient": -284.1}, "volume_above_measured_percent": -0.9, "magnetic_order": "ferromagnetic, undecided"}, {"method": "PBE+D3's bands alone, averaged over about 0.1 eV", "program": "our DFT code", "qualified_as": {"Sommerfeld coefficient": "in its own ferromagnetic order"}, "values": {"Sommerfeld coefficient": 15.7}, "minus_measured": {"Sommerfeld coefficient": -284.3}, "volume_above_measured_percent": -1.9, "magnetic_order": "ferromagnetic", "vCPU_hours": 2.0, "longest_run": "Our DFT code, PBE+D3 single point (14 atoms, 128 k-points, spin-polarised, light settings): 2.8 min on 4 vCPUs (Intel Xeon)"}, {"method": "rev-vdW-DF2's bands alone, averaged over about 0.1 eV", "program": "VASP 6.6.1", "qualified_as": {"Sommerfeld coefficient": "in its own ferromagnetic order"}, "values": {"Sommerfeld coefficient": 16.1}, "minus_measured": {"Sommerfeld coefficient": -283.9}, "volume_above_measured_percent": 0.3, "magnetic_order": "ferromagnetic, undecided"}, {"method": "revPBE+D3's bands alone, averaged over about 0.1 eV", "program": "our DFT code", "qualified_as": {"Sommerfeld coefficient": "in its own ferromagnetic order"}, "values": {"Sommerfeld coefficient": 15.3}, "minus_measured": {"Sommerfeld coefficient": -284.7}, "volume_above_measured_percent": -2.9, "magnetic_order": "ferromagnetic", "vCPU_hours": 2.9, "longest_run": "Our DFT code, revPBE+D3 single point (28 atoms, 48 k-points, spin-polarised, light settings): 4.3 min on 16 vCPUs (Intel Xeon)"}, {"method": "rVV10's bands alone, averaged over about 0.1 eV", "program": "VASP 6.6.1", "qualified_as": {"Sommerfeld coefficient": "in its own ferromagnetic order"}, "values": {"Sommerfeld coefficient": 16.7}, "minus_measured": {"Sommerfeld coefficient": -283.3}, "volume_above_measured_percent": 4.2, "magnetic_order": "ferromagnetic"}, {"method": "vdW-DF-cx's bands alone, averaged over about 0.1 eV", "program": "VASP 6.6.1", "qualified_as": {"Sommerfeld coefficient": "in its own ferromagnetic order"}, "values": {"Sommerfeld coefficient": 15.8}, "minus_measured": {"Sommerfeld coefficient": -284.2}, "volume_above_measured_percent": -2.6, "magnetic_order": "ferromagnetic, undecided"}, {"method": "vdW-DF3-opt2's bands alone, averaged over about 0.1 eV", "program": "VASP 6.6.1", "qualified_as": {"Sommerfeld coefficient": "in its own ferromagnetic order"}, "values": {"Sommerfeld coefficient": 16.0}, "minus_measured": {"Sommerfeld coefficient": -284.0}, "volume_above_measured_percent": -0.9, "magnetic_order": "ferromagnetic, undecided"}], "meta-GGAs": [{"method": "LAK's bands alone, averaged over about 0.1 eV", "program": "VASP 6.6.1", "qualified_as": {"Sommerfeld coefficient": "in its own antiferromagnetic order"}, "values": {"Sommerfeld coefficient": 6.6}, "minus_measured": {"Sommerfeld coefficient": -293.4}, "volume_above_measured_percent": 10.1, "magnetic_order": "antiferromagnetic"}, {"method": "revTPSS's bands alone, averaged over about 0.1 eV", "program": "VASP 6.6.1", "qualified_as": {"Sommerfeld coefficient": "in its own ferromagnetic order"}, "values": {"Sommerfeld coefficient": 13.4}, "minus_measured": {"Sommerfeld coefficient": -286.6}, "volume_above_measured_percent": -3.9, "magnetic_order": "ferromagnetic, undecided"}, {"method": "r²SCAN's bands alone, averaged over about 0.1 eV", "program": "our DFT code", "qualified_as": {"Sommerfeld coefficient": "in its own antiferromagnetic order"}, "values": {"Sommerfeld coefficient": 7.7}, "minus_measured": {"Sommerfeld coefficient": -292.3}, "volume_above_measured_percent": 0.8, "magnetic_order": "antiferromagnetic", "vCPU_hours": 2.7, "longest_run": "Our DFT code, r²SCAN single point (14 atoms, 96 k-points, spin-polarised, light settings): 3.7 min on 4 vCPUs (AMD EPYC)"}, {"method": "r²SCAN's bands alone, averaged over about 0.1 eV", "program": "VASP 6.6.1", "qualified_as": {"Sommerfeld coefficient": "in its own antiferromagnetic order"}, "values": {"Sommerfeld coefficient": 7.9}, "minus_measured": {"Sommerfeld coefficient": -292.1}, "volume_above_measured_percent": 1.0, "magnetic_order": "antiferromagnetic"}, {"method": "r²SCAN+D3's bands alone, averaged over about 0.1 eV", "program": "our DFT code", "qualified_as": {"Sommerfeld coefficient": "in its own antiferromagnetic order"}, "values": {"Sommerfeld coefficient": 7.9}, "minus_measured": {"Sommerfeld coefficient": -292.1}, "volume_above_measured_percent": -1.1, "magnetic_order": "antiferromagnetic", "vCPU_hours": 2.5, "longest_run": "Our DFT code, r²SCAN+D3 single point (7 atoms, 576 k-points, spin-polarised): 2.4 min on 4 vCPUs (Intel Xeon)"}, {"method": "r²SCAN+D4's bands alone, averaged over about 0.1 eV", "program": "our DFT code", "qualified_as": {"Sommerfeld coefficient": "in its own antiferromagnetic order"}, "values": {"Sommerfeld coefficient": 7.9}, "minus_measured": {"Sommerfeld coefficient": -292.1}, "volume_above_measured_percent": -0.3, "magnetic_order": "antiferromagnetic", "vCPU_hours": 2.4, "longest_run": "Our DFT code, r²SCAN+D4 single point (7 atoms, 576 k-points, spin-polarised): 4.5 min on 4 vCPUs (Intel Xeon)"}, {"method": "r²SCAN+rVV10's bands alone, averaged over about 0.1 eV", "program": "our DFT code", "qualified_as": {"Sommerfeld coefficient": "in its own antiferromagnetic order"}, "values": {"Sommerfeld coefficient": 7.8}, "minus_measured": {"Sommerfeld coefficient": -292.2}, "volume_above_measured_percent": -1.0, "magnetic_order": "antiferromagnetic", "vCPU_hours": 3.2, "longest_run": "Our DFT code, r²SCAN+rVV10 single point (14 atoms, 96 k-points, spin-polarised, light settings): 4.9 min on 4 vCPUs (Intel Xeon)"}]}, "without_a_value": [{"methods": ["SCAN in VASP"], "why": "Our set-up doesn't run it."}, {"methods": ["BEEF-vdW in VASP"], "why": "It gave no result. The electrons did not reach self-consistency."}, {"methods": ["PBE+U in our DFT code"], "why": "Our set-up doesn't run it: PBE+U's Hubbard U and elements' energies were fitted to oxides, and don't hold in an alloy."}, {"methods": ["MS2 in VASP"], "why": "It gave no result. The electrons settled in another state when the bands were calculated."}, {"methods": ["OFR2 in VASP"], "why": "Our set-up doesn't run it."}]}